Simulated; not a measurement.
{"formula": "Bi2Se3", "space_group": "R-3m", "property": "cell", "units": {"volume": "Å³ per atom", "a": "Å", "c": "Å"}, "notes": ["The measured volume is a single paper's, mostly at room temperature, and other papers' can differ from it by 1 or 2%.", "A calculated cell leaves out zero-point and thermal expansion, unless its method names them.", "The starting structure is a measured one from the Crystallography Open Database, with 5 atoms in the primitive cell.", "A method without structure_from relaxed the crystal itself. Its time sums all of its runs on this crystal, with any search of magnetic orders. A method with structure_from starts from that ground state, whose runs its time leaves out, and so does one with relaxed_again_from, which then relaxes the crystal by its own method. Runs on elements and free atoms, which many crystals share, are mostly left out too. Machines differ, so like runs' times can differ severalfold. K-points are counted before symmetry."], "notes_on_several_methods": [{"methods": ["MACE-MPA-0 (a learned potential that was trained on PBE), at its own relaxed structure and not DFT's", "PET-MAD (a learned potential that was trained on r²SCAN), at its own relaxed structure and not DFT's", "PET-OMat (a learned potential that was trained on PBE), at its own relaxed structure and not DFT's", "PET-OMATPES (a learned potential that was trained on r²SCAN), at its own relaxed structure and not DFT's"], "note": "If its parts are held together only weakly, the volume can be far off, since the energy then changes little with the gaps between them and no potential has dispersion."}], "caution": "Some of these results are doubtful; see the notes after them.", "measured": [{"quantity": "volume", "value": 28.38, "conditions": "at an unlisted temperature", "source": "Nakajima, Journal of Physics and Chemistry of Solids, 1963; COD 9011965"}, {"quantity": "a", "value": 4.143, "conditions": "at an unlisted temperature", "source": "Nakajima, Journal of Physics and Chemistry of Solids, 1963; COD 9011965"}, {"quantity": "c", "value": 28.636, "conditions": "at an unlisted temperature", "source": "Nakajima, Journal of Physics and Chemistry of Solids, 1963; COD 9011965"}], "calculated": {"learned potentials": [{"method": "MACE-MPA-0 (a learned potential that was trained on PBE), at its own relaxed structure and not DFT's", "program": "UPET 0.3.1; MACE 0.3.16; ASE 3.30", "calculation": "a look by learned potentials", "values": {"volume": 31.15}, "minus_measured": {"volume": 2.77}, "vCPU_hours": 0.37, "longest_run": "The learned potentials MACE-MPA-0, PET-MAD, PET-OMat and PET-OMATPES, relaxation in each (20 atoms): 42 s on 4 vCPUs (Intel Xeon)", "time_is_shared_with": ["PET-MAD", "PET-OMATPES", "PET-OMat"]}, {"method": "PET-MAD (a learned potential that was trained on r²SCAN), at its own relaxed structure and not DFT's", "program": "UPET 0.3.1; MACE 0.3.16; ASE 3.30", "calculation": "a look by learned potentials", "values": {"volume": 29.76}, "minus_measured": {"volume": 1.38}, "vCPU_hours": 0.37, "longest_run": "The learned potentials MACE-MPA-0, PET-MAD, PET-OMat and PET-OMATPES, relaxation in each (20 atoms): 42 s on 4 vCPUs (Intel Xeon)", "time_is_shared_with": ["PET-OMATPES", "PET-OMat", "MACE-MPA-0"]}, {"method": "PET-OMat (a learned potential that was trained on PBE), at its own relaxed structure and not DFT's", "program": "UPET 0.3.1; MACE 0.3.16; ASE 3.30", "calculation": "a look by learned potentials", "values": {"volume": 31.94}, "minus_measured": {"volume": 3.56}, "vCPU_hours": 0.37, "longest_run": "The learned potentials MACE-MPA-0, PET-MAD, PET-OMat and PET-OMATPES, relaxation in each (20 atoms): 42 s on 4 vCPUs (Intel Xeon)", "time_is_shared_with": ["PET-MAD", "PET-OMATPES", "MACE-MPA-0"]}, {"method": "PET-OMATPES (a learned potential that was trained on r²SCAN), at its own relaxed structure and not DFT's", "program": "UPET 0.3.1; MACE 0.3.16; ASE 3.30", "calculation": "a look by learned potentials", "values": {"volume": 30.33}, "minus_measured": {"volume": 1.95}, "vCPU_hours": 0.37, "longest_run": "The learned potentials MACE-MPA-0, PET-MAD, PET-OMat and PET-OMATPES, relaxation in each (20 atoms): 42 s on 4 vCPUs (Intel Xeon)", "time_is_shared_with": ["PET-MAD", "PET-OMat", "MACE-MPA-0"]}], "the local density approximation": [{"method": "LDA", "program": "our DFT code", "values": {"volume": 27.19, "a": 4.103, "c": 27.97}, "minus_measured": {"volume": -1.19, "a": -0.04, "c": -0.666}, "volume_above_measured_percent": -4.2, "vCPU_hours": 0.33, "longest_run": "Our DFT code, LDA relaxation (5 atoms, 722 k-points, 5 steps): 70 s on 4 vCPUs (Intel Xeon)"}], "GGAs": [{"method": "BLYP", "program": "our DFT code", "caution": "Some of these results are doubtful; see the notes after them.", "values": {"volume": 48.43}, "minus_measured": {"volume": 20.05}, "volume_above_measured_percent": 70.7, "vCPU_hours": 0.25, "longest_run": "Our DFT code, BLYP relaxation, unconverged (5 atoms, 121 k-points, 30 steps): 2.7 min on 4 vCPUs (Intel Xeon)"}, {"method": "PBE", "program": "VASP 6.6.1", "values": {"volume": 31.92, "a": 4.19, "c": 31.489}, "minus_measured": {"volume": 3.54, "a": 0.047, "c": 2.853}, "volume_above_measured_percent": 12.5}, {"method": "PBE", "program": "our DFT code", "values": {"volume": 32.11, "a": 4.189, "c": 31.696}, "minus_measured": {"volume": 3.73, "a": 0.046, "c": 3.06}, "volume_above_measured_percent": 13.1, "vCPU_hours": 0.12, "longest_run": "Our DFT code, PBE relaxation (5 atoms, 338 k-points, 7 steps): 46 s on 4 vCPUs (Intel Xeon)"}, {"method": "PBEsol", "program": "our DFT code", "values": {"volume": 28.27, "a": 4.129, "c": 28.721}, "minus_measured": {"volume": -0.11, "a": -0.014, "c": 0.085}, "volume_above_measured_percent": -0.4, "vCPU_hours": 0.15, "longest_run": "Our DFT code, PBEsol relaxation (5 atoms, 338 k-points, 6 steps): 41 s on 4 vCPUs (Intel Xeon)"}, {"method": "PBEsol", "program": "VASP 6.6.1", "values": {"volume": 28.13, "a": 4.132, "c": 28.539}, "minus_measured": {"volume": -0.25, "a": -0.011, "c": -0.097}, "volume_above_measured_percent": -0.9}, {"method": "revPBE", "program": "our DFT code", "caution": "Some of these results are doubtful; see the notes after them.", "values": {"volume": 39.92, "a": 4.22, "c": 38.822}, "minus_measured": {"volume": 11.54, "a": 0.077, "c": 10.186}, "volume_above_measured_percent": 40.7, "vCPU_hours": 0.23, "longest_run": "Our DFT code, revPBE relaxation (5 atoms, 121 k-points, 19 steps): 1.9 min on 4 vCPUs (Intel Xeon)"}, {"method": "RPBE", "program": "our DFT code", "caution": "Some of these results are doubtful; see the notes after them.", "values": {"volume": 37.48, "a": 4.233, "c": 36.234}, "minus_measured": {"volume": 9.1, "a": 0.09, "c": 7.598}, "volume_above_measured_percent": 32.1, "vCPU_hours": 0.21, "longest_run": "Our DFT code, RPBE relaxation (5 atoms, 121 k-points, 16 steps): 98 s on 4 vCPUs (Intel Xeon)"}], "GGAs with dispersion forces": [{"method": "BEEF-vdW", "program": "VASP 6.6.1", "values": {"volume": 32.3, "a": 4.226, "c": 31.327}, "minus_measured": {"volume": 3.92, "a": 0.083, "c": 2.691}, "volume_above_measured_percent": 13.8}, {"method": "optB86b-vdW", "program": "VASP 6.6.1", "values": {"volume": 28.95, "a": 4.164, "c": 28.916}, "minus_measured": {"volume": 0.57, "a": 0.021, "c": 0.28}, "volume_above_measured_percent": 2.0}, {"method": "optB88-vdW", "program": "VASP 6.6.1", "values": {"volume": 29.62, "a": 4.195, "c": 29.15}, "minus_measured": {"volume": 1.24, "a": 0.052, "c": 0.514}, "volume_above_measured_percent": 4.4}, {"method": "PBE+D3", "program": "our DFT code", "values": {"volume": 28.29, "a": 4.142, "c": 28.552}, "minus_measured": {"volume": -0.09, "a": -0.001, "c": -0.084}, "volume_above_measured_percent": -0.3, "vCPU_hours": 0.1, "longest_run": "Our DFT code, PBE+D3 relaxation (5 atoms, 338 k-points, 6 steps): 35 s on 4 vCPUs (Intel Xeon)"}, {"method": "rev-vdW-DF2", "program": "VASP 6.6.1", "values": {"volume": 29.05, "a": 4.173, "c": 28.896}, "minus_measured": {"volume": 0.67, "a": 0.03, "c": 0.26}, "volume_above_measured_percent": 2.4}, {"method": "revPBE+D3", "program": "our DFT code", "values": {"volume": 27.57, "a": 4.12, "c": 28.137}, "minus_measured": {"volume": -0.81, "a": -0.023, "c": -0.499}, "volume_above_measured_percent": -2.8, "vCPU_hours": 0.12, "longest_run": "Our DFT code, revPBE+D3 relaxation (5 atoms, 121 k-points, 7 steps): 31 s on 4 vCPUs (Intel Xeon)"}, {"method": "rVV10", "program": "VASP 6.6.1", "values": {"volume": 30.12, "a": 4.238, "c": 29.048}, "minus_measured": {"volume": 1.74, "a": 0.095, "c": 0.412}, "volume_above_measured_percent": 6.1}, {"method": "vdW-DF-cx", "program": "VASP 6.6.1", "values": {"volume": 28.28, "a": 4.14, "c": 28.578}, "minus_measured": {"volume": -0.1, "a": -0.003, "c": -0.058}, "volume_above_measured_percent": -0.3}, {"method": "vdW-DF2", "program": "VASP 6.6.1", "values": {"volume": 33.06, "a": 4.339, "c": 30.409}, "minus_measured": {"volume": 4.68, "a": 0.196, "c": 1.773}, "volume_above_measured_percent": 16.5}, {"method": "vdW-DF3-opt2", "program": "VASP 6.6.1", "values": {"volume": 28.74, "a": 4.167, "c": 28.677}, "minus_measured": {"volume": 0.36, "a": 0.024, "c": 0.041}, "volume_above_measured_percent": 1.3}], "meta-GGAs": [{"method": "LAK", "program": "VASP 6.6.1", "values": {"volume": 31.93, "a": 4.263, "c": 30.432}, "minus_measured": {"volume": 3.55, "a": 0.12, "c": 1.796}, "volume_above_measured_percent": 12.5}, {"method": "MS2", "program": "VASP 6.6.1", "values": {"volume": 29.6, "a": 4.128, "c": 30.087}, "minus_measured": {"volume": 1.22, "a": -0.015, "c": 1.451}, "volume_above_measured_percent": 4.3}, {"method": "OFR2", "program": "VASP 6.6.1", "values": {"volume": 28.69, "a": 4.127, "c": 29.168}, "minus_measured": {"volume": 0.31, "a": -0.016, "c": 0.532}, "volume_above_measured_percent": 1.1}, {"method": "revTPSS", "program": "VASP 6.6.1", "values": {"volume": 29.59, "a": 4.139, "c": 29.912}, "minus_measured": {"volume": 1.21, "a": -0.004, "c": 1.276}, "volume_above_measured_percent": 4.3}, {"method": "r²SCAN", "program": "our DFT code", "values": {"volume": 30.32, "a": 4.164, "c": 30.283}, "minus_measured": {"volume": 1.94, "a": 0.021, "c": 1.647}, "volume_above_measured_percent": 6.8, "vCPU_hours": 0.15, "longest_run": "Our DFT code, r²SCAN relaxation (5 atoms, 338 k-points, 7 steps): 50 s on 4 vCPUs (Intel Xeon)"}, {"method": "r²SCAN", "program": "VASP 6.6.1", "values": {"volume": 30.26, "a": 4.164, "c": 30.222}, "minus_measured": {"volume": 1.88, "a": 0.021, "c": 1.586}, "volume_above_measured_percent": 6.6}, {"method": "r²SCAN", "program": "ABINIT 10.8.3", "values": {"volume": 30.24, "a": 4.165, "c": 30.196}, "minus_measured": {"volume": 1.86, "a": 0.022, "c": 1.56}, "volume_above_measured_percent": 6.6}, {"method": "r²SCAN+D3", "program": "our DFT code", "values": {"volume": 29.08, "a": 4.142, "c": 29.353}, "minus_measured": {"volume": 0.7, "a": -0.001, "c": 0.717}, "volume_above_measured_percent": 2.5, "vCPU_hours": 0.25, "longest_run": "Our DFT code, r²SCAN+D3 relaxation (5 atoms, 338 k-points, 7 steps): 1.9 min on 4 vCPUs (Intel Xeon)"}, {"method": "r²SCAN+D4", "program": "our DFT code", "values": {"volume": 29.37, "a": 4.148, "c": 29.557}, "minus_measured": {"volume": 0.99, "a": 0.005, "c": 0.921}, "volume_above_measured_percent": 3.5, "vCPU_hours": 0.21, "longest_run": "Our DFT code, r²SCAN+D4 relaxation (5 atoms, 338 k-points, 7 steps): 1.7 min on 4 vCPUs (Intel Xeon)"}, {"method": "r²SCAN+rVV10", "program": "our DFT code", "values": {"volume": 29.09, "a": 4.144, "c": 29.347}, "minus_measured": {"volume": 0.71, "a": 0.001, "c": 0.711}, "volume_above_measured_percent": 2.5, "vCPU_hours": 0.2, "longest_run": "Our DFT code, r²SCAN+rVV10 relaxation (5 atoms, 121 k-points, 7 steps): 45 s on 4 vCPUs (Intel Xeon)"}, {"method": "r²SCAN-L", "program": "VASP 6.6.1", "values": {"volume": 30.31, "a": 4.17, "c": 30.186}, "minus_measured": {"volume": 1.93, "a": 0.027, "c": 1.55}, "volume_above_measured_percent": 6.8}, {"method": "SCAN", "program": "VASP 6.6.1", "values": {"volume": 29.68, "a": 4.158, "c": 29.739}, "minus_measured": {"volume": 1.3, "a": 0.015, "c": 1.103}, "volume_above_measured_percent": 4.6}], "hybrid functionals": [{"method": "B3LYP", "program": "our DFT code", "caution": "Some of these results are doubtful; see the notes after them.", "values": {"volume": 44.78}, "minus_measured": {"volume": 16.4}, "volume_above_measured_percent": 57.8, "vCPU_hours": 7.3, "longest_run": "Our DFT code, B3LYP relaxation (5 atoms, 64 k-points, 21 steps): 25 min on 16 vCPUs (Intel Xeon)"}, {"method": "HSE06", "program": "our DFT code", "values": {"volume": 31.15, "a": 4.147, "c": 31.371}, "minus_measured": {"volume": 2.77, "a": 0.004, "c": 2.735}, "volume_above_measured_percent": 9.8, "vCPU_hours": 2.4, "longest_run": "Our DFT code, HSE06 relaxation (5 atoms, 169 k-points, 8 steps): 7.7 min on 16 vCPUs (Intel Xeon)"}, {"method": "HSE06+D3", "program": "our DFT code", "values": {"volume": 27.25, "a": 4.091, "c": 28.201}, "minus_measured": {"volume": -1.13, "a": -0.052, "c": -0.435}, "volume_above_measured_percent": -4.0, "vCPU_hours": 2.3, "longest_run": "Our DFT code, HSE06 single point with band energies (5 atoms, 121 k-points, bands at 4 k-points): 2.6 min on 16 vCPUs (Intel Xeon)"}, {"method": "HSEsol", "program": "our DFT code", "values": {"volume": 28.56, "a": 4.111, "c": 29.279}, "minus_measured": {"volume": 0.18, "a": -0.032, "c": 0.643}, "volume_above_measured_percent": 0.6, "vCPU_hours": 5.2, "longest_run": "Our DFT code, HSEsol relaxation (5 atoms, 169 k-points, 8 steps): 18 min on 16 vCPUs (Intel Xeon)"}, {"method": "PBE0", "program": "our DFT code", "values": {"volume": 31.18, "a": 4.147, "c": 31.41}, "minus_measured": {"volume": 2.8, "a": 0.004, "c": 2.774}, "volume_above_measured_percent": 9.9, "vCPU_hours": 1.9, "longest_run": "Our DFT code, PBE0 relaxation (5 atoms, 169 k-points, 8 steps): 5.8 min on 16 vCPUs (Intel Xeon)"}, {"method": "r²SCAN0", "program": "our DFT code", "values": {"volume": 29.84, "a": 4.141, "c": 30.142}, "minus_measured": {"volume": 1.46, "a": -0.002, "c": 1.506}, "volume_above_measured_percent": 5.1, "vCPU_hours": 3.2, "longest_run": "Our DFT code, r²SCAN0 relaxation (5 atoms, 64 k-points, 7 steps): 9.7 min on 16 vCPUs (Intel Xeon)"}, {"method": "r²SCANh", "program": "our DFT code", "values": {"volume": 30.08, "a": 4.154, "c": 30.193}, "minus_measured": {"volume": 1.7, "a": 0.011, "c": 1.557}, "volume_above_measured_percent": 6.0, "vCPU_hours": 3.1, "longest_run": "Our DFT code, r²SCANh relaxation (5 atoms, 64 k-points, 7 steps): 7.5 min on 16 vCPUs (Intel Xeon)"}]}, "without_a_value": [{"methods": ["AM05 in VASP"], "why": "It gave no result. The electrons did not reach self-consistency."}], "notes_on_the_results": {"notes_on_several_methods": [{"methods": ["BLYP", "revPBE", "RPBE", "B3LYP"], "note": "Its relaxation moved far from the starting structure, so its bonding may differ from the real crystal's."}, {"methods": ["BLYP", "revPBE", "RPBE", "B3LYP"], "note": "Its layers, chains or molecules are all but unbound in this functional, so its volume probably depends on where the relaxation stopped."}]}}